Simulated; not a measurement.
{"formula": "ScF3", "space_group": "Pm-3m", "property": "permittivity and refractive index", "units": {}, "notes": ["An index that is measured with visible or near-infrared light lies above its long-wavelength limit, and the more so the nearer the light is to the gap.", "The starting structure is a measured one from the Crystallography Open Database, with 4 atoms in the primitive cell.", "A method without structure_from relaxed the crystal itself. Its time sums all of its runs on this crystal, with any search of magnetic orders. A method with structure_from starts from that ground state, whose runs its time leaves out, and so does one with relaxed_again_from, which then relaxes the crystal by its own method. Runs on elements and free atoms, which many crystals share, are mostly left out too. Machines differ, so like runs' times can differ severalfold. K-points are counted before symmetry."], "measured": [{"quantity": "refractive index", "value": 1.4, "conditions": "for light of 589 nm, by refractometry, on a single crystal", "source": "Karimov et al., Crystals, 2019"}], "calculated": {"the local density approximation": [{"method": "LDA, of the electrons alone, at long wavelengths", "program": "our DFT code", "structure_from": "LDA", "calculation": "the dielectric response", "qualified_as": {"refractive index": "not at the measured wavelength"}, "values": {"refractive index": 1.51}, "vCPU_hours": 0.01, "longest_run": "Our DFT code, LDA DFPT Γ-point phonons, permittivity and Born charges with their ground state (4 atoms, 128 k-points): 9 s on 4 vCPUs (Intel Xeon)"}], "GGAs": [{"method": "BLYP, of the electrons alone, at long wavelengths", "program": "our DFT code", "structure_from": "BLYP", "calculation": "the dielectric response", "qualified_as": {"refractive index": "not at the measured wavelength"}, "values": {"refractive index": 1.49}, "vCPU_hours": 0.011, "longest_run": "Our DFT code, BLYP DFPT Γ-point phonons, permittivity and Born charges with their ground state (4 atoms, 128 k-points): 10 s on 4 vCPUs (Intel Xeon)"}, {"method": "PBE, of the electrons alone, at long wavelengths", "program": "our DFT code", "structure_from": "PBE", "calculation": "the dielectric response", "qualified_as": {"refractive index": "not at the measured wavelength"}, "values": {"refractive index": 1.49}, "vCPU_hours": 0.01, "longest_run": "Our DFT code, PBE DFPT Γ-point phonons, permittivity and Born charges with their ground state (4 atoms, 128 k-points): 9 s on 4 vCPUs (Intel Xeon)"}, {"method": "PBEsol, of the electrons alone, at long wavelengths", "program": "our DFT code", "structure_from": "PBEsol", "calculation": "the dielectric response", "qualified_as": {"refractive index": "not at the measured wavelength"}, "values": {"refractive index": 1.5}, "vCPU_hours": 0.01, "longest_run": "Our DFT code, PBEsol DFPT Γ-point phonons, permittivity and Born charges with their ground state (4 atoms, 128 k-points): 9 s on 4 vCPUs (Intel Xeon)"}, {"method": "PBEsol, on the structure from r²SCAN, of the electrons alone, at long wavelengths", "program": "our DFT code", "structure_from": "r²SCAN", "calculation": "the electrons' response", "qualified_as": {"refractive index": "not at the measured wavelength"}, "values": {"refractive index": 1.5}, "vCPU_hours": 0.0044, "longest_run": "Our DFT code, PBEsol DFPT permittivity and Born charges with their ground state (4 atoms, 128 k-points): 3 s on 4 vCPUs (Intel Xeon)"}, {"method": "revPBE, of the electrons alone, at long wavelengths", "program": "our DFT code", "structure_from": "revPBE", "calculation": "the dielectric response", "qualified_as": {"refractive index": "not at the measured wavelength"}, "values": {"refractive index": 1.49}, "vCPU_hours": 0.011, "longest_run": "Our DFT code, revPBE DFPT Γ-point phonons, permittivity and Born charges with their ground state (4 atoms, 128 k-points): 10 s on 4 vCPUs (Intel Xeon)"}, {"method": "RPBE, of the electrons alone, at long wavelengths", "program": "our DFT code", "structure_from": "RPBE", "calculation": "the dielectric response", "qualified_as": {"refractive index": "not at the measured wavelength"}, "values": {"refractive index": 1.49}, "vCPU_hours": 0.011, "longest_run": "Our DFT code, RPBE DFPT Γ-point phonons, permittivity and Born charges with their ground state (4 atoms, 128 k-points): 10 s on 4 vCPUs (Intel Xeon)"}], "GGAs with dispersion forces": [{"method": "PBE+D3, of the electrons alone, at long wavelengths", "program": "our DFT code", "structure_from": "PBE+D3", "calculation": "the dielectric response", "qualified_as": {"refractive index": "not at the measured wavelength"}, "values": {"refractive index": 1.49}, "vCPU_hours": 0.011, "longest_run": "Our DFT code, PBE+D3 DFPT Γ-point phonons, permittivity and Born charges with their ground state (4 atoms, 128 k-points): 10 s on 4 vCPUs (Intel Xeon)"}, {"method": "revPBE+D3, of the electrons alone, at long wavelengths", "program": "our DFT code", "structure_from": "revPBE+D3", "calculation": "the dielectric response", "qualified_as": {"refractive index": "not at the measured wavelength"}, "values": {"refractive index": 1.49}, "vCPU_hours": 0.011, "longest_run": "Our DFT code, revPBE+D3 DFPT Γ-point phonons, permittivity and Born charges with their ground state (4 atoms, 128 k-points): 10 s on 4 vCPUs (Intel Xeon)"}], "meta-GGAs": [{"method": "r²SCAN with independent particles and r²SCAN's gap, at 589 nm", "program": "our DFT code", "structure_from": "r²SCAN", "calculation": "an absorption spectrum", "values": {"refractive index": 1.48}, "minus_measured": {"refractive index": 0.08}, "vCPU_hours": 0.011, "longest_run": "Our DFT code, r²SCAN single point with independent-particle optics (4 atoms, 256 k-points, 23 empty bands): 7 s on 4 vCPUs (Intel Xeon)", "time_is_shared_with": ["r²SCAN with independent particles and r²SCAN's gap, at long wavelengths"]}, {"method": "r²SCAN with independent particles and r²SCAN's gap, at long wavelengths", "program": "our DFT code", "structure_from": "r²SCAN", "calculation": "an absorption spectrum", "qualified_as": {"refractive index": "not at the measured wavelength"}, "values": {"refractive index": 1.47}, "vCPU_hours": 0.011, "longest_run": "Our DFT code, r²SCAN single point with independent-particle optics (4 atoms, 256 k-points, 23 empty bands): 7 s on 4 vCPUs (Intel Xeon)", "time_is_shared_with": ["r²SCAN with independent particles and r²SCAN's gap, at 589 nm"]}, {"method": "r²SCAN+D3, of the electrons alone, at long wavelengths", "program": "our DFT code", "structure_from": "r²SCAN+D3", "calculation": "the dielectric response", "qualified_as": {"refractive index": "not at the measured wavelength"}, "values": {"refractive index": 1.46}, "vCPU_hours": 0.021, "longest_run": "Our DFT code, r²SCAN+D3 DFPT Γ-point phonons, permittivity and Born charges with their ground state (4 atoms, 128 k-points): 19 s on 4 vCPUs (Intel Xeon)"}, {"method": "r²SCAN, of the electrons alone, at long wavelengths", "program": "our DFT code", "structure_from": "r²SCAN", "calculation": "the dielectric response", "qualified_as": {"refractive index": "not at the measured wavelength"}, "values": {"refractive index": 1.46}, "vCPU_hours": 0.023, "longest_run": "Our DFT code, r²SCAN DFPT Γ-point phonons, permittivity and Born charges with their ground state (4 atoms, 128 k-points): 21 s on 4 vCPUs (Intel Xeon)"}, {"method": "r²SCAN, of the electrons alone, at long wavelengths", "program": "VASP 6.6.1", "structure_from": "r²SCAN", "calculation": "the dielectric response", "qualified_as": {"refractive index": "not at the measured wavelength"}, "notes": ["VASP calculated the response to a field from finite fields, and the vibrations at Γ from displacements in r²SCAN, for the crystal as our DFT code relaxed it."], "values": {"refractive index": 1.46}}, {"method": "r²SCAN, of the electrons alone, at long wavelengths", "program": "our DFT code", "structure_from": "r²SCAN+rVV10", "calculation": "the dielectric response", "qualified_as": {"refractive index": "not at the measured wavelength"}, "values": {"refractive index": 1.46}, "vCPU_hours": 0.071, "longest_run": "Our DFT code, r²SCAN+rVV10 finite-difference Γ-point phonons with their ground state (4 atoms, 128 k-points): 58 s on 4 vCPUs (Intel Xeon)"}, {"method": "r²SCAN, of the electrons alone, at long wavelengths", "program": "our DFT code", "structure_from": "r²SCAN+D4", "calculation": "the dielectric response", "qualified_as": {"refractive index": "not at the measured wavelength"}, "values": {"refractive index": 1.46}, "vCPU_hours": 0.019, "longest_run": "Our DFT code, r²SCAN+D4 finite-difference Γ-point phonons with their ground state (4 atoms, 128 k-points): 11 s on 4 vCPUs (Intel Xeon)"}, {"method": "r²SCAN, on the structure from r²SCAN, of the electrons alone, at long wavelengths", "program": "our DFT code", "structure_from": "r²SCAN", "calculation": "the electrons' response", "qualified_as": {"refractive index": "not at the measured wavelength"}, "values": {"refractive index": 1.46}, "vCPU_hours": 0.0078, "longest_run": "Our DFT code, r²SCAN DFPT permittivity and Born charges with their ground state (4 atoms, 128 k-points): 6 s on 4 vCPUs (Intel Xeon)"}], "hybrid functionals": [{"method": "B3LYP, of the electrons alone, at long wavelengths", "program": "our DFT code", "structure_from": "B3LYP", "calculation": "the dielectric response", "qualified_as": {"refractive index": "not at the measured wavelength"}, "values": {"refractive index": 1.42}, "vCPU_hours": 0.24, "longest_run": "Our DFT code, B3LYP DFPT Γ-point phonons with their ground state (4 atoms, 128 k-points): 45 s on 16 vCPUs (AMD EPYC)"}, {"method": "HSE06+D3, of the electrons alone, at long wavelengths", "program": "our DFT code", "structure_from": "HSE06+D3", "calculation": "the dielectric response", "qualified_as": {"refractive index": "not at the measured wavelength"}, "values": {"refractive index": 1.42}, "vCPU_hours": 0.31, "longest_run": "Our DFT code, HSE06+D3 DFPT Γ-point phonons with their ground state (4 atoms, 128 k-points): 54 s on 16 vCPUs (Intel Xeon)"}, {"method": "HSE06, of the electrons alone, at long wavelengths", "program": "our DFT code", "structure_from": "HSE06", "calculation": "the dielectric response", "qualified_as": {"refractive index": "not at the measured wavelength"}, "values": {"refractive index": 1.42}, "vCPU_hours": 0.22, "longest_run": "Our DFT code, HSE06 DFPT Γ-point phonons with their ground state (4 atoms, 128 k-points): 33 s on 16 vCPUs (AMD EPYC)"}, {"method": "HSE06, on the structure from r²SCAN, of the electrons alone, at long wavelengths", "program": "our DFT code", "structure_from": "r²SCAN", "calculation": "the electrons' response", "qualified_as": {"refractive index": "not at the measured wavelength"}, "values": {"refractive index": 1.42}, "vCPU_hours": 0.11, "longest_run": "Our DFT code, HSE06 DFPT permittivity and Born charges with their ground state (4 atoms, 54 k-points): 14 s on 16 vCPUs (AMD EPYC)"}, {"method": "HSEsol, of the electrons alone, at long wavelengths", "program": "our DFT code", "structure_from": "HSEsol", "calculation": "the dielectric response", "qualified_as": {"refractive index": "not at the measured wavelength"}, "values": {"refractive index": 1.43}, "vCPU_hours": 0.5, "longest_run": "Our DFT code, HSEsol DFPT Γ-point phonons with their ground state (4 atoms, 128 k-points): 92 s on 16 vCPUs (Intel Xeon)"}, {"method": "PBE0, of the electrons alone, at long wavelengths", "program": "our DFT code", "structure_from": "PBE0", "calculation": "the dielectric response", "qualified_as": {"refractive index": "not at the measured wavelength"}, "values": {"refractive index": 1.42}, "vCPU_hours": 0.26, "longest_run": "Our DFT code, PBE0 DFPT Γ-point phonons with their ground state (4 atoms, 128 k-points): 47 s on 16 vCPUs (AMD EPYC)"}, {"method": "r²SCAN with independent particles and HSE06's gap, at 589 nm", "program": "our DFT code", "structure_from": "r²SCAN", "calculation": "an absorption spectrum", "values": {"refractive index": 1.43}, "minus_measured": {"refractive index": 0.03}, "vCPU_hours": 0.051, "longest_run": "Our DFT code, HSE06 single point with band energies (4 atoms, 5×5×5 k-mesh, bands at 3 k-points): 9 s on 16 vCPUs (AMD EPYC)", "time_is_shared_with": ["r²SCAN with independent particles and HSE06's gap, at long wavelengths"]}, {"method": "r²SCAN with independent particles and HSE06's gap, at long wavelengths", "program": "our DFT code", "structure_from": "r²SCAN", "calculation": "an absorption spectrum", "qualified_as": {"refractive index": "not at the measured wavelength"}, "values": {"refractive index": 1.42}, "vCPU_hours": 0.051, "longest_run": "Our DFT code, HSE06 single point with band energies (4 atoms, 5×5×5 k-mesh, bands at 3 k-points): 9 s on 16 vCPUs (AMD EPYC)", "time_is_shared_with": ["r²SCAN with independent particles and HSE06's gap, at 589 nm"]}, {"method": "r²SCAN0, of the electrons alone, at long wavelengths", "program": "our DFT code", "structure_from": "r²SCAN0", "calculation": "the dielectric response", "qualified_as": {"refractive index": "not at the measured wavelength"}, "values": {"refractive index": 1.4}, "vCPU_hours": 0.45, "longest_run": "Our DFT code, r²SCAN0 DFPT Γ-point phonons with their ground state (4 atoms, 128 k-points): 86 s on 16 vCPUs (Intel Xeon)"}, {"method": "r²SCANh, of the electrons alone, at long wavelengths", "program": "our DFT code", "structure_from": "r²SCANh", "calculation": "the dielectric response", "qualified_as": {"refractive index": "not at the measured wavelength"}, "values": {"refractive index": 1.43}, "vCPU_hours": 0.35, "longest_run": "Our DFT code, r²SCANh DFPT Γ-point phonons with their ground state (4 atoms, 128 k-points): 66 s on 16 vCPUs (Intel Xeon)"}], "GW and the Bethe–Salpeter equation": [{"method": "r²SCAN with independent particles and G₀W₀'s gap, at 589 nm", "program": "our DFT code", "structure_from": "r²SCAN", "calculation": "an absorption spectrum", "notes": ["A shift to G₀W₀'s gap, with no excitons to draw the absorption back down, tends to make the index and its dispersion too low, most where the gap is wide."], "values": {"refractive index": 1.37}, "minus_measured": {"refractive index": -0.03}, "vCPU_hours": 4.2, "longest_run": "Our DFT code, G₀W₀@r²SCAN quasiparticle energies with their ground state (4 atoms, 2×2×2 k-mesh, 2,201 bands, 600 eV screening cutoff): 14 min on 16 vCPUs (Intel Xeon)", "time_is_shared_with": ["r²SCAN with independent particles and G₀W₀'s gap, at long wavelengths"]}, {"method": "r²SCAN with independent particles and G₀W₀'s gap, at long wavelengths", "program": "our DFT code", "structure_from": "r²SCAN", "calculation": "an absorption spectrum", "qualified_as": {"refractive index": "not at the measured wavelength"}, "notes": ["A shift to G₀W₀'s gap, with no excitons to draw the absorption back down, tends to make the index and its dispersion too low, most where the gap is wide."], "values": {"refractive index": 1.36}, "vCPU_hours": 4.2, "longest_run": "Our DFT code, G₀W₀@r²SCAN quasiparticle energies with their ground state (4 atoms, 2×2×2 k-mesh, 2,201 bands, 600 eV screening cutoff): 14 min on 16 vCPUs (Intel Xeon)", "time_is_shared_with": ["r²SCAN with independent particles and G₀W₀'s gap, at 589 nm"]}]}}